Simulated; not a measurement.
{"formula": "BaBr2", "space_group": "Pnma", "property": "cell", "units": {"volume": "Å³ per atom", "a": "Å", "b": "Å", "c": "Å"}, "notes": ["The measured volume is a single paper's, mostly at room temperature, and other papers' can differ from it by 1 or 2%.", "A calculated cell leaves out zero-point and thermal expansion, unless its method names them.", "The starting structure is a measured one from the Crystallography Open Database, with 12 atoms in the primitive cell.", "A method without structure_from relaxed the crystal itself. Its time sums all of its runs on this crystal, with any search of magnetic orders. A method with structure_from starts from that ground state, whose runs its time leaves out, and so does one with relaxed_again_from, which then relaxes the crystal by its own method. Runs on elements and free atoms, which many crystals share, are mostly left out too. Machines differ, so like runs' times can differ severalfold. K-points are counted before symmetry."], "measured": [{"quantity": "volume", "value": 33.9, "conditions": "at an unlisted temperature", "source": "Brackett et al., Journal of Physical Chemistry 67, 2132, 1963; COD 1527183"}, {"quantity": "a", "value": 8.276, "conditions": "at an unlisted temperature", "source": "Brackett et al., Journal of Physical Chemistry 67, 2132, 1963; COD 1527183"}, {"quantity": "b", "value": 4.956, "conditions": "at an unlisted temperature", "source": "Brackett et al., Journal of Physical Chemistry 67, 2132, 1963; COD 1527183"}, {"quantity": "c", "value": 9.919, "conditions": "at an unlisted temperature", "source": "Brackett et al., Journal of Physical Chemistry 67, 2132, 1963; COD 1527183"}], "calculated": {"learned potentials": [{"method": "MACE-MPA-0 (a learned potential that was trained on PBE), at its own relaxed structure and not DFT's", "program": "UPET 0.3.1; MACE 0.3.16; ASE 3.30", "calculation": "a look by learned potentials", "values": {"volume": 35.63}, "minus_measured": {"volume": 1.73}, "vCPU_hours": 0.3, "longest_run": "The learned potentials MACE-MPA-0, PET-MAD, PET-OMat and PET-OMATPES, relaxation in each (30 atoms): 37 s on 4 vCPUs (AMD EPYC)", "time_is_shared_with": ["PET-MAD", "PET-OMATPES", "PET-OMat"]}, {"method": "PET-MAD (a learned potential that was trained on r²SCAN), at its own relaxed structure and not DFT's", "program": "UPET 0.3.1; MACE 0.3.16; ASE 3.30", "calculation": "a look by learned potentials", "values": {"volume": 34.49}, "minus_measured": {"volume": 0.59}, "vCPU_hours": 0.3, "longest_run": "The learned potentials MACE-MPA-0, PET-MAD, PET-OMat and PET-OMATPES, relaxation in each (30 atoms): 37 s on 4 vCPUs (AMD EPYC)", "time_is_shared_with": ["PET-OMATPES", "PET-OMat", "MACE-MPA-0"]}, {"method": "PET-OMat (a learned potential that was trained on PBE), at its own relaxed structure and not DFT's", "program": "UPET 0.3.1; MACE 0.3.16; ASE 3.30", "calculation": "a look by learned potentials", "values": {"volume": 35.89}, "minus_measured": {"volume": 1.99}, "vCPU_hours": 0.3, "longest_run": "The learned potentials MACE-MPA-0, PET-MAD, PET-OMat and PET-OMATPES, relaxation in each (30 atoms): 37 s on 4 vCPUs (AMD EPYC)", "time_is_shared_with": ["PET-MAD", "PET-OMATPES", "MACE-MPA-0"]}, {"method": "PET-OMATPES (a learned potential that was trained on r²SCAN), at its own relaxed structure and not DFT's", "program": "UPET 0.3.1; MACE 0.3.16; ASE 3.30", "calculation": "a look by learned potentials", "values": {"volume": 34.5}, "minus_measured": {"volume": 0.6}, "vCPU_hours": 0.3, "longest_run": "The learned potentials MACE-MPA-0, PET-MAD, PET-OMat and PET-OMATPES, relaxation in each (30 atoms): 37 s on 4 vCPUs (AMD EPYC)", "time_is_shared_with": ["PET-MAD", "PET-OMat", "MACE-MPA-0"]}], "the local density approximation": [{"method": "LDA", "program": "our DFT code", "values": {"volume": 31.2, "a": 8.02, "b": 4.809, "c": 9.709}, "minus_measured": {"volume": -2.7, "a": -0.256, "b": -0.147, "c": -0.21}, "volume_above_measured_percent": -8.0, "vCPU_hours": 0.064, "longest_run": "Our DFT code, LDA relaxation (12 atoms, 24 k-points, 6 steps): 18 s on 4 vCPUs (AMD EPYC)"}], "GGAs": [{"method": "AM05", "program": "VASP 6.6.1", "values": {"volume": 34.03, "a": 8.252, "b": 4.99, "c": 9.918}, "minus_measured": {"volume": 0.13, "a": -0.024, "b": 0.034, "c": -0.001}, "volume_above_measured_percent": 0.4}, {"method": "BLYP", "program": "our DFT code", "values": {"volume": 38.6, "a": 8.546, "b": 5.233, "c": 10.356}, "minus_measured": {"volume": 4.7, "a": 0.27, "b": 0.277, "c": 0.437}, "volume_above_measured_percent": 13.8, "vCPU_hours": 0.092, "longest_run": "Our DFT code, BLYP relaxation (12 atoms, 24 k-points, 7 steps): 23 s on 4 vCPUs (AMD EPYC)"}, {"method": "PBE", "program": "VASP 6.6.1", "values": {"volume": 35.47, "a": 8.364, "b": 5.063, "c": 10.051}, "minus_measured": {"volume": 1.57, "a": 0.088, "b": 0.107, "c": 0.132}, "volume_above_measured_percent": 4.6}, {"method": "PBE", "program": "our DFT code", "values": {"volume": 35.47, "a": 8.364, "b": 5.063, "c": 10.053}, "minus_measured": {"volume": 1.57, "a": 0.088, "b": 0.107, "c": 0.134}, "volume_above_measured_percent": 4.6, "vCPU_hours": 0.074, "longest_run": "Our DFT code, PBE single point with band energies (12 atoms, 24 k-points, bands at 52 k-points): 10 s on 4 vCPUs (AMD EPYC)"}, {"method": "PBEsol", "program": "our DFT code", "values": {"volume": 32.74, "a": 8.153, "b": 4.902, "c": 9.83}, "minus_measured": {"volume": -1.16, "a": -0.123, "b": -0.054, "c": -0.089}, "volume_above_measured_percent": -3.4, "vCPU_hours": 0.042, "longest_run": "Our DFT code, PBEsol single point with band energies (12 atoms, 45 k-points, bands at 54 k-points): 12 s on 4 vCPUs (AMD EPYC)"}, {"method": "PBEsol", "program": "VASP 6.6.1", "values": {"volume": 32.76, "a": 8.155, "b": 4.903, "c": 9.832}, "minus_measured": {"volume": -1.14, "a": -0.121, "b": -0.053, "c": -0.087}, "volume_above_measured_percent": -3.4}, {"method": "revPBE", "program": "our DFT code", "values": {"volume": 38.18, "a": 8.493, "b": 5.226, "c": 10.324}, "minus_measured": {"volume": 4.28, "a": 0.217, "b": 0.27, "c": 0.405}, "volume_above_measured_percent": 12.6, "vCPU_hours": 0.087, "longest_run": "Our DFT code, revPBE relaxation (12 atoms, 24 k-points, 7 steps): 18 s on 4 vCPUs (AMD EPYC)"}, {"method": "RPBE", "program": "our DFT code", "values": {"volume": 39.16, "a": 8.532, "b": 5.276, "c": 10.44}, "minus_measured": {"volume": 5.26, "a": 0.256, "b": 0.32, "c": 0.521}, "volume_above_measured_percent": 15.5, "vCPU_hours": 0.12, "longest_run": "Our DFT code, RPBE relaxation (12 atoms, 24 k-points, 7 steps): 24 s on 4 vCPUs (AMD EPYC)"}], "GGAs with dispersion forces": [{"method": "BEEF-vdW", "program": "VASP 6.6.1", "values": {"volume": 36.41, "a": 8.447, "b": 5.1, "c": 10.143}, "minus_measured": {"volume": 2.51, "a": 0.171, "b": 0.144, "c": 0.224}, "volume_above_measured_percent": 7.4}, {"method": "optB86b-vdW", "program": "VASP 6.6.1", "values": {"volume": 33.41, "a": 8.211, "b": 4.925, "c": 9.912}, "minus_measured": {"volume": -0.49, "a": -0.065, "b": -0.031, "c": -0.007}, "volume_above_measured_percent": -1.5}, {"method": "optB88-vdW", "program": "VASP 6.6.1", "values": {"volume": 33.93, "a": 8.261, "b": 4.949, "c": 9.958}, "minus_measured": {"volume": 0.03, "a": -0.015, "b": -0.007, "c": 0.039}, "volume_above_measured_percent": 0.1}, {"method": "PBE+D3", "program": "our DFT code", "values": {"volume": 33.63, "a": 8.218, "b": 4.954, "c": 9.913}, "minus_measured": {"volume": -0.27, "a": -0.058, "b": -0.002, "c": -0.006}, "volume_above_measured_percent": -0.8, "vCPU_hours": 0.044, "longest_run": "Our DFT code, PBE+D3 relaxation (12 atoms, 24 k-points, 5 steps): 12 s on 4 vCPUs (AMD EPYC)"}, {"method": "rev-vdW-DF2", "program": "VASP 6.6.1", "values": {"volume": 33.56, "a": 8.23, "b": 4.931, "c": 9.925}, "minus_measured": {"volume": -0.34, "a": -0.046, "b": -0.025, "c": 0.006}, "volume_above_measured_percent": -1.0}, {"method": "revPBE+D3", "program": "our DFT code", "values": {"volume": 33.84, "a": 8.233, "b": 4.969, "c": 9.926}, "minus_measured": {"volume": -0.06, "a": -0.043, "b": 0.013, "c": 0.007}, "volume_above_measured_percent": -0.2, "vCPU_hours": 0.047, "longest_run": "Our DFT code, revPBE+D3 relaxation (12 atoms, 24 k-points, 5 steps): 12 s on 4 vCPUs (AMD EPYC)"}, {"method": "rVV10", "program": "VASP 6.6.1", "values": {"volume": 34.32, "a": 8.286, "b": 4.967, "c": 10.008}, "minus_measured": {"volume": 0.42, "a": 0.01, "b": 0.011, "c": 0.089}, "volume_above_measured_percent": 1.2}, {"method": "vdW-DF-cx", "program": "VASP 6.6.1", "values": {"volume": 32.96, "a": 8.165, "b": 4.908, "c": 9.869}, "minus_measured": {"volume": -0.94, "a": -0.111, "b": -0.048, "c": -0.05}, "volume_above_measured_percent": -2.8}, {"method": "vdW-DF2", "program": "VASP 6.6.1", "values": {"volume": 36.99, "a": 8.52, "b": 5.098, "c": 10.221}, "minus_measured": {"volume": 3.09, "a": 0.244, "b": 0.142, "c": 0.302}, "volume_above_measured_percent": 9.1}, {"method": "vdW-DF3-opt2", "program": "VASP 6.6.1", "values": {"volume": 33.22, "a": 8.199, "b": 4.911, "c": 9.899}, "minus_measured": {"volume": -0.68, "a": -0.077, "b": -0.045, "c": -0.02}, "volume_above_measured_percent": -2.0}], "meta-GGAs": [{"method": "LAK", "program": "VASP 6.6.1", "values": {"volume": 35.37, "a": 8.393, "b": 5.023, "c": 10.068}, "minus_measured": {"volume": 1.47, "a": 0.117, "b": 0.067, "c": 0.149}, "volume_above_measured_percent": 4.3}, {"method": "MS2", "program": "VASP 6.6.1", "values": {"volume": 34.33, "a": 8.293, "b": 4.99, "c": 9.956}, "minus_measured": {"volume": 0.43, "a": 0.017, "b": 0.034, "c": 0.037}, "volume_above_measured_percent": 1.3}, {"method": "revTPSS", "program": "VASP 6.6.1", "values": {"volume": 34.23, "a": 8.278, "b": 4.982, "c": 9.959}, "minus_measured": {"volume": 0.33, "a": 0.002, "b": 0.026, "c": 0.04}, "volume_above_measured_percent": 1.0}, {"method": "r²SCAN", "program": "our DFT code", "values": {"volume": 34.57, "a": 8.328, "b": 4.992, "c": 9.979}, "minus_measured": {"volume": 0.67, "a": 0.052, "b": 0.036, "c": 0.06}, "volume_above_measured_percent": 2.0, "vCPU_hours": 0.081, "longest_run": "Our DFT code, r²SCAN relaxation (12 atoms, 24 k-points, 4 steps): 16 s on 4 vCPUs (AMD EPYC)"}, {"method": "r²SCAN", "program": "VASP 6.6.1", "values": {"volume": 34.55, "a": 8.319, "b": 4.991, "c": 9.986}, "minus_measured": {"volume": 0.65, "a": 0.043, "b": 0.035, "c": 0.067}, "volume_above_measured_percent": 1.9}, {"method": "r²SCAN", "program": "ABINIT 10.8.3", "values": {"volume": 34.87, "a": 8.343, "b": 5.003, "c": 10.024}, "minus_measured": {"volume": 0.97, "a": 0.067, "b": 0.047, "c": 0.105}, "volume_above_measured_percent": 2.8}, {"method": "r²SCAN+D3", "program": "our DFT code", "values": {"volume": 33.84, "a": 8.253, "b": 4.953, "c": 9.935}, "minus_measured": {"volume": -0.06, "a": -0.023, "b": -0.003, "c": 0.016}, "volume_above_measured_percent": -0.2, "vCPU_hours": 0.092, "longest_run": "Our DFT code, r²SCAN+D3 relaxation (12 atoms, 24 k-points, 5 steps): 26 s on 4 vCPUs (AMD EPYC)"}, {"method": "r²SCAN+D4", "program": "our DFT code", "values": {"volume": 34.07, "a": 8.277, "b": 4.965, "c": 9.949}, "minus_measured": {"volume": 0.17, "a": 0.001, "b": 0.009, "c": 0.03}, "volume_above_measured_percent": 0.5, "vCPU_hours": 0.086, "longest_run": "Our DFT code, r²SCAN+D4 relaxation (12 atoms, 24 k-points, 5 steps): 24 s on 4 vCPUs (AMD EPYC)"}, {"method": "r²SCAN+rVV10", "program": "our DFT code", "values": {"volume": 33.57, "a": 8.232, "b": 4.932, "c": 9.921}, "minus_measured": {"volume": -0.33, "a": -0.044, "b": -0.024, "c": 0.002}, "volume_above_measured_percent": -1.0, "vCPU_hours": 0.15, "longest_run": "Our DFT code, r²SCAN+rVV10 relaxation (12 atoms, 24 k-points, 6 steps): 44 s on 4 vCPUs (AMD EPYC)"}, {"method": "r²SCAN-L", "program": "VASP 6.6.1", "values": {"volume": 34.17, "a": 8.287, "b": 4.971, "c": 9.954}, "minus_measured": {"volume": 0.27, "a": 0.011, "b": 0.015, "c": 0.035}, "volume_above_measured_percent": 0.8}, {"method": "SCAN", "program": "VASP 6.6.1", "values": {"volume": 34.27, "a": 8.291, "b": 4.977, "c": 9.966}, "minus_measured": {"volume": 0.37, "a": 0.015, "b": 0.021, "c": 0.047}, "volume_above_measured_percent": 1.1}], "hybrid functionals": [{"method": "B3LYP", "program": "our DFT code", "values": {"volume": 37.24, "a": 8.484, "b": 5.161, "c": 10.206}, "minus_measured": {"volume": 3.34, "a": 0.208, "b": 0.205, "c": 0.287}, "volume_above_measured_percent": 9.8, "vCPU_hours": 0.62, "longest_run": "Our DFT code, B3LYP relaxation (12 atoms, 8 k-points, 6 steps): 92 s on 16 vCPUs (AMD EPYC)"}, {"method": "HSE06", "program": "our DFT code", "values": {"volume": 34.93, "a": 8.326, "b": 5.037, "c": 9.995}, "minus_measured": {"volume": 1.03, "a": 0.05, "b": 0.081, "c": 0.076}, "volume_above_measured_percent": 3.0, "vCPU_hours": 0.66, "longest_run": "Our DFT code, HSE06 relaxation (12 atoms, 8 k-points, 6 steps): 94 s on 16 vCPUs (AMD EPYC)"}, {"method": "HSE06", "program": "VASP 6.6.1", "values": {"volume": 34.96, "a": 8.334, "b": 5.034, "c": 9.999}, "minus_measured": {"volume": 1.06, "a": 0.058, "b": 0.078, "c": 0.08}, "volume_above_measured_percent": 3.1}, {"method": "HSE06+D3", "program": "our DFT code", "values": {"volume": 32.72, "a": 8.167, "b": 4.89, "c": 9.833}, "minus_measured": {"volume": -1.18, "a": -0.109, "b": -0.066, "c": -0.086}, "volume_above_measured_percent": -3.5, "vCPU_hours": 0.64, "longest_run": "Our DFT code, HSE06+D3 relaxation (12 atoms, 8 k-points, 3 steps): 64 s on 16 vCPUs (AMD EPYC)"}, {"method": "HSEsol", "program": "our DFT code", "values": {"volume": 33.02, "a": 8.185, "b": 4.924, "c": 9.832}, "minus_measured": {"volume": -0.88, "a": -0.091, "b": -0.032, "c": -0.087}, "volume_above_measured_percent": -2.6, "vCPU_hours": 0.66, "longest_run": "Our DFT code, HSEsol relaxation (12 atoms, 8 k-points, 4 steps): 69 s on 16 vCPUs (AMD EPYC)"}, {"method": "PBE0", "program": "our DFT code", "values": {"volume": 34.86, "a": 8.322, "b": 5.027, "c": 9.998}, "minus_measured": {"volume": 0.96, "a": 0.046, "b": 0.071, "c": 0.079}, "volume_above_measured_percent": 2.8, "vCPU_hours": 0.22, "longest_run": "Our DFT code, PBE0 relaxation (12 atoms, 8 k-points, 4 steps): 16 s on 16 vCPUs (AMD EPYC)"}, {"method": "r²SCAN0", "program": "our DFT code", "values": {"volume": 34.36, "a": 8.31, "b": 4.983, "c": 9.959}, "minus_measured": {"volume": 0.46, "a": 0.034, "b": 0.027, "c": 0.04}, "volume_above_measured_percent": 1.4, "vCPU_hours": 0.56, "longest_run": "Our DFT code, r²SCAN0 relaxation (12 atoms, 8 k-points, 3 steps): 58 s on 16 vCPUs (AMD EPYC)"}, {"method": "r²SCANh", "program": "our DFT code", "values": {"volume": 34.57, "a": 8.328, "b": 4.992, "c": 9.979}, "minus_measured": {"volume": 0.67, "a": 0.052, "b": 0.036, "c": 0.06}, "volume_above_measured_percent": 2.0, "vCPU_hours": 0.4, "longest_run": "Our DFT code, r²SCANh single point with band energies (12 atoms, 16 k-points, bands at 1 k-point): 37 s on 16 vCPUs (AMD EPYC)"}]}, "without_a_value": [{"methods": ["OFR2 in VASP"], "why": "Our set-up doesn't run it."}]}